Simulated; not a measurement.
{"formula": "Cs2MgGe3Se8", "space_group": "P2_12_12_1", "property": "cell", "units": {"volume": "Å³ per atom", "a": "Å", "b": "Å", "c": "Å"}, "notes": ["The measured volume is a single paper's, mostly at room temperature, and other papers' can differ from it by 1 or 2%.", "A calculated cell leaves out zero-point and thermal expansion, unless its method names them.", "The starting structure is a measured one from the Crystallography Open Database, with 56 atoms in the primitive cell.", "A method without structure_from relaxed the crystal itself. Its time sums all of its runs on this crystal, with any search of magnetic orders. A method with structure_from starts from that ground state, whose runs its time leaves out, and so does one with relaxed_again_from, which then relaxes the crystal by its own method. Runs on elements and free atoms, which many crystals share, are mostly left out too. Machines differ, so like runs' times can differ severalfold. K-points are counted before symmetry."], "caution": "Some of these results are doubtful; see the notes after them.", "measured": [{"quantity": "volume", "value": 30.94, "conditions": "at an unlisted temperature", "source": "Morris et al., Chemistry of Materials, 2013; COD 4001805"}, {"quantity": "a", "value": 7.663, "conditions": "at an unlisted temperature", "source": "Morris et al., Chemistry of Materials, 2013; COD 4001805"}, {"quantity": "b", "value": 12.724, "conditions": "at an unlisted temperature", "source": "Morris et al., Chemistry of Materials, 2013; COD 4001805"}, {"quantity": "c", "value": 17.772, "conditions": "at an unlisted temperature", "source": "Morris et al., Chemistry of Materials, 2013; COD 4001805"}], "calculated": {"the local density approximation": [{"method": "LDA", "program": "our DFT code", "values": {"volume": 28.37, "a": 7.511, "b": 12.123, "c": 17.448}, "minus_measured": {"volume": -2.57, "a": -0.152, "b": -0.601, "c": -0.324}, "volume_above_measured_percent": -8.3, "vCPU_hours": 1.7, "longest_run": "Our DFT code, LDA single point with band energies (56 atoms, 8 k-points, bands at 28 k-points): 1.7 min on 16 vCPUs (Intel Xeon)"}], "GGAs": [{"method": "AM05", "program": "VASP 6.6.1", "values": {"volume": 34.26, "a": 7.731, "b": 13.867, "c": 17.895}, "minus_measured": {"volume": 3.32, "a": 0.068, "b": 1.143, "c": 0.123}, "volume_above_measured_percent": 10.7}, {"method": "BLYP", "program": "our DFT code", "caution": "Some of these results are doubtful; see the notes after them.", "values": {"volume": 39.34}, "minus_measured": {"volume": 8.4}, "volume_above_measured_percent": 27.1, "vCPU_hours": 2.1, "longest_run": "Our DFT code, BLYP relaxation (56 atoms, 6 k-points, 5 steps): 1.9 min on 16 vCPUs (AMD EPYC)"}, {"method": "PBE", "program": "VASP 6.6.1", "values": {"volume": 35.0, "a": 7.811, "b": 13.889, "c": 18.067}, "minus_measured": {"volume": 4.06, "a": 0.148, "b": 1.165, "c": 0.295}, "volume_above_measured_percent": 13.1}, {"method": "PBE", "program": "our DFT code", "values": {"volume": 34.97, "a": 7.824, "b": 13.874, "c": 18.041}, "minus_measured": {"volume": 4.03, "a": 0.161, "b": 1.15, "c": 0.269}, "volume_above_measured_percent": 13.0, "vCPU_hours": 2.2, "longest_run": "Our DFT code, PBE single point with band energies (56 atoms, 6 k-points, bands at 30 k-points): 3.6 min on 16 vCPUs (Intel Xeon)"}, {"method": "PBEsol", "program": "our DFT code", "values": {"volume": 30.76, "a": 7.646, "b": 12.755, "c": 17.661}, "minus_measured": {"volume": -0.18, "a": -0.017, "b": 0.031, "c": -0.111}, "volume_above_measured_percent": -0.6, "vCPU_hours": 1.9, "longest_run": "Our DFT code, PBEsol single point with band energies (56 atoms, 8 k-points, bands at 27 k-points): 1.7 min on 16 vCPUs (Intel Xeon)"}, {"method": "PBEsol", "program": "VASP 6.6.1", "values": {"volume": 30.78, "a": 7.631, "b": 12.719, "c": 17.758}, "minus_measured": {"volume": -0.16, "a": -0.032, "b": -0.005, "c": -0.014}, "volume_above_measured_percent": -0.5}, {"method": "revPBE", "program": "our DFT code", "caution": "Some of these results are doubtful; see the notes after them.", "values": {"volume": 39.1}, "minus_measured": {"volume": 8.16}, "volume_above_measured_percent": 26.3, "vCPU_hours": 2.3, "longest_run": "Our DFT code, revPBE single point (56 atoms, 6 k-points, spin-polarised): 94 s on 16 vCPUs (AMD EPYC)"}, {"method": "RPBE", "program": "our DFT code", "caution": "Some of these results are doubtful; see the notes after them.", "values": {"volume": 39.67}, "minus_measured": {"volume": 8.73}, "volume_above_measured_percent": 28.2, "vCPU_hours": 2.9, "longest_run": "Our DFT code, RPBE single point with band energies (56 atoms, 6 k-points, bands at 30 k-points): 2.4 min on 16 vCPUs (AMD EPYC)"}], "GGAs with dispersion forces": [{"method": "BEEF-vdW", "program": "VASP 6.6.1", "values": {"volume": 35.14, "a": 7.88, "b": 13.698, "c": 18.233}, "minus_measured": {"volume": 4.2, "a": 0.217, "b": 0.974, "c": 0.461}, "volume_above_measured_percent": 13.6}, {"method": "optB86b-vdW", "program": "VASP 6.6.1", "values": {"volume": 30.76, "a": 7.675, "b": 12.53, "c": 17.911}, "minus_measured": {"volume": -0.18, "a": 0.012, "b": -0.194, "c": 0.139}, "volume_above_measured_percent": -0.6}, {"method": "optB88-vdW", "program": "VASP 6.6.1", "values": {"volume": 31.24, "a": 7.708, "b": 12.603, "c": 18.009}, "minus_measured": {"volume": 0.3, "a": 0.045, "b": -0.121, "c": 0.237}, "volume_above_measured_percent": 1.0}, {"method": "PBE+D3", "program": "our DFT code", "values": {"volume": 30.49, "a": 7.659, "b": 12.551, "c": 17.765}, "minus_measured": {"volume": -0.45, "a": -0.004, "b": -0.173, "c": -0.007}, "volume_above_measured_percent": -1.5, "vCPU_hours": 1.8, "longest_run": "Our DFT code, PBE+D3 single point with band energies (56 atoms, 8 k-points, bands at 28 k-points): 1.9 min on 16 vCPUs (Intel Xeon)"}, {"method": "rev-vdW-DF2", "program": "VASP 6.6.1", "values": {"volume": 30.9, "a": 7.681, "b": 12.568, "c": 17.928}, "minus_measured": {"volume": -0.04, "a": 0.018, "b": -0.156, "c": 0.156}, "volume_above_measured_percent": -0.1}, {"method": "revPBE+D3", "program": "our DFT code", "values": {"volume": 29.99, "a": 7.638, "b": 12.4, "c": 17.731}, "minus_measured": {"volume": -0.95, "a": -0.025, "b": -0.324, "c": -0.041}, "volume_above_measured_percent": -3.1, "vCPU_hours": 1.7, "longest_run": "Our DFT code, revPBE+D3 single point with band energies (56 atoms, 8 k-points, bands at 28 k-points): 2.2 min on 16 vCPUs (AMD EPYC)"}, {"method": "rVV10", "program": "VASP 6.6.1", "values": {"volume": 31.36, "a": 7.73, "b": 12.544, "c": 18.11}, "minus_measured": {"volume": 0.42, "a": 0.067, "b": -0.18, "c": 0.338}, "volume_above_measured_percent": 1.3}, {"method": "vdW-DF-cx", "program": "VASP 6.6.1", "values": {"volume": 30.39, "a": 7.646, "b": 12.486, "c": 17.828}, "minus_measured": {"volume": -0.55, "a": -0.017, "b": -0.238, "c": 0.056}, "volume_above_measured_percent": -1.8}, {"method": "vdW-DF2", "program": "VASP 6.6.1", "values": {"volume": 34.67, "a": 7.938, "b": 13.207, "c": 18.519}, "minus_measured": {"volume": 3.73, "a": 0.275, "b": 0.483, "c": 0.747}, "volume_above_measured_percent": 12.0}, {"method": "vdW-DF3-opt2", "program": "VASP 6.6.1", "values": {"volume": 30.38, "a": 7.653, "b": 12.434, "c": 17.877}, "minus_measured": {"volume": -0.56, "a": -0.01, "b": -0.29, "c": 0.105}, "volume_above_measured_percent": -1.8}], "meta-GGAs": [{"method": "LAK", "program": "VASP 6.6.1", "values": {"volume": 33.12, "a": 7.801, "b": 13.087, "c": 18.17}, "minus_measured": {"volume": 2.18, "a": 0.138, "b": 0.363, "c": 0.398}, "volume_above_measured_percent": 7.0}, {"method": "MS2", "program": "VASP 6.6.1", "values": {"volume": 32.96, "a": 7.744, "b": 13.325, "c": 17.888}, "minus_measured": {"volume": 2.02, "a": 0.081, "b": 0.601, "c": 0.116}, "volume_above_measured_percent": 6.5}, {"method": "revTPSS", "program": "VASP 6.6.1", "values": {"volume": 33.64, "a": 7.745, "b": 13.582, "c": 17.908}, "minus_measured": {"volume": 2.7, "a": 0.082, "b": 0.858, "c": 0.136}, "volume_above_measured_percent": 8.7}, {"method": "r²SCAN", "program": "our DFT code", "values": {"volume": 32.74, "a": 7.751, "b": 13.201, "c": 17.919}, "minus_measured": {"volume": 1.8, "a": 0.088, "b": 0.477, "c": 0.147}, "volume_above_measured_percent": 5.8, "vCPU_hours": 2.0, "longest_run": "Our DFT code, r²SCAN single point (56 atoms, 45 k-points): 3.0 min on 16 vCPUs (AMD EPYC)"}, {"method": "r²SCAN", "program": "VASP 6.6.1", "values": {"volume": 32.69, "a": 7.748, "b": 13.145, "c": 17.975}, "minus_measured": {"volume": 1.75, "a": 0.085, "b": 0.421, "c": 0.203}, "volume_above_measured_percent": 5.7}, {"method": "r²SCAN+D3", "program": "our DFT code", "values": {"volume": 31.01, "a": 7.685, "b": 12.691, "c": 17.803}, "minus_measured": {"volume": 0.07, "a": 0.022, "b": -0.033, "c": 0.031}, "volume_above_measured_percent": 0.2, "vCPU_hours": 2.5, "longest_run": "Our DFT code, r²SCAN+D3 single point with band energies (56 atoms, 8 k-points, bands at 28 k-points): 2.5 min on 16 vCPUs (AMD EPYC)"}, {"method": "r²SCAN+D4", "program": "our DFT code", "values": {"volume": 31.51, "a": 7.707, "b": 12.834, "c": 17.84}, "minus_measured": {"volume": 0.57, "a": 0.044, "b": 0.11, "c": 0.068}, "volume_above_measured_percent": 1.8, "vCPU_hours": 1.9, "longest_run": "Our DFT code, r²SCAN+D4 single point with band energies (56 atoms, 8 k-points, bands at 28 k-points): 1.9 min on 16 vCPUs (AMD EPYC)"}, {"method": "r²SCAN+rVV10", "program": "our DFT code", "values": {"volume": 30.76, "a": 7.677, "b": 12.608, "c": 17.796}, "minus_measured": {"volume": -0.18, "a": 0.014, "b": -0.116, "c": 0.024}, "volume_above_measured_percent": -0.6, "vCPU_hours": 1.7, "longest_run": "Our DFT code, r²SCAN+rVV10 single point with band energies (56 atoms, 8 k-points, bands at 27 k-points): 99 s on 16 vCPUs (AMD EPYC)"}, {"method": "r²SCAN-L", "program": "VASP 6.6.1", "values": {"volume": 32.34, "a": 7.723, "b": 13.06, "c": 17.955}, "minus_measured": {"volume": 1.4, "a": 0.06, "b": 0.336, "c": 0.183}, "volume_above_measured_percent": 4.5}, {"method": "SCAN", "program": "VASP 6.6.1", "values": {"volume": 32.17, "a": 7.721, "b": 13.001, "c": 17.946}, "minus_measured": {"volume": 1.23, "a": 0.058, "b": 0.277, "c": 0.174}, "volume_above_measured_percent": 4.0}], "hybrid functionals": [{"method": "B3LYP", "program": "our DFT code", "caution": "Some of these results are doubtful; see the notes after them.", "values": {"volume": 37.89}, "minus_measured": {"volume": 6.95}, "volume_above_measured_percent": 22.5, "vCPU_hours": 8.3, "longest_run": "Our DFT code, B3LYP single point with band energies (56 atoms, 4 k-points, bands at 1 k-point): 4.2 min on 32 vCPUs (Intel Xeon)"}, {"method": "HSE06", "program": "our DFT code", "values": {"volume": 34.29, "a": 7.773, "b": 13.781, "c": 17.927}, "minus_measured": {"volume": 3.35, "a": 0.11, "b": 1.057, "c": 0.155}, "volume_above_measured_percent": 10.8, "vCPU_hours": 9.9, "longest_run": "Our DFT code, HSE06 single point with band energies (56 atoms, 4 k-points, bands at 3 k-points): 7.7 min on 32 vCPUs (AMD EPYC)"}, {"method": "HSE06+D3", "program": "our DFT code", "values": {"volume": 29.29, "a": 7.584, "b": 12.3, "c": 17.584}, "minus_measured": {"volume": -1.65, "a": -0.079, "b": -0.424, "c": -0.188}, "volume_above_measured_percent": -5.3, "vCPU_hours": 7.0, "longest_run": "Our DFT code, r²SCAN+rVV10 relaxation (56 atoms, 45 k-points, 8 steps): 4.2 min on 16 vCPUs (Intel Xeon)"}, {"method": "HSEsol", "program": "our DFT code", "values": {"volume": 31.46, "a": 7.665, "b": 13.011, "c": 17.662}, "minus_measured": {"volume": 0.52, "a": 0.002, "b": 0.287, "c": -0.11}, "volume_above_measured_percent": 1.7, "vCPU_hours": 352, "longest_run": "Our DFT code, HSEsol single point with band energies, unfinished (56 atoms, 4 k-points, bands at 2 k-points): 10 h on 32 vCPUs (AMD EPYC)"}, {"method": "PBE0", "program": "our DFT code", "values": {"volume": 34.17, "a": 7.768, "b": 13.754, "c": 17.91}, "minus_measured": {"volume": 3.23, "a": 0.105, "b": 1.03, "c": 0.138}, "volume_above_measured_percent": 10.4, "vCPU_hours": 8.4, "longest_run": "Our DFT code, PBE0 single point with band energies (56 atoms, 4 k-points, bands at 3 k-points): 4.2 min on 32 vCPUs (AMD EPYC)"}, {"method": "r²SCAN0", "program": "our DFT code", "values": {"volume": 32.59, "a": 7.722, "b": 13.253, "c": 17.834}, "minus_measured": {"volume": 1.65, "a": 0.059, "b": 0.529, "c": 0.062}, "volume_above_measured_percent": 5.3, "vCPU_hours": 7.3, "longest_run": "Our DFT code, r²SCAN0 single point with band energies (56 atoms, 4 k-points, bands at 2 k-points): 4.0 min on 32 vCPUs (AMD EPYC)"}, {"method": "r²SCANh", "program": "our DFT code", "values": {"volume": 32.65, "a": 7.735, "b": 13.219, "c": 17.883}, "minus_measured": {"volume": 1.71, "a": 0.072, "b": 0.495, "c": 0.111}, "volume_above_measured_percent": 5.5, "vCPU_hours": 9.8, "longest_run": "Our DFT code, r²SCANh single point with band energies (56 atoms, 4 k-points, bands at 2 k-points): 6.8 min on 32 vCPUs (Intel Xeon)"}]}, "without_a_value": [{"methods": ["HSE06 in VASP"], "why": "It gave no result. The cell is over our size limit for HSE06 in VASP, which counts its volume, electrons and k-points."}, {"methods": ["r²SCAN in ABINIT"], "why": "It gave no result. Our own script stopped ABINIT's run of band energies, because its log had been silent for 30 minutes. But ABINIT logs only the first k-point of such a run, so it was probably still working. That is listed as an error, though the stop was ours."}, {"methods": ["OFR2 in VASP"], "why": "Our set-up doesn't run it."}], "notes_on_the_results": {"notes_on_several_methods": [{"methods": ["BLYP", "revPBE", "RPBE", "B3LYP"], "note": "Its relaxation moved far from the starting structure, so its bonding may differ from the real crystal's."}]}}